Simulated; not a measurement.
{"formula": "Co2TiAl", "space_group": "Fm-3m", "property": "formation and cohesive energy", "units": {"formation energy": "eV per atom", "cohesive energy": "eV per atom"}, "notes": ["A measured enthalpy of formation is usually for about 298 K, and from the elements in their standard states. It includes zero-point motion and the heat that the compound and its elements take up from 0 K, which a calculated formation energy leaves out.", "The starting structure is a calculated one from the Materials Project, with 4 atoms in the primitive cell.", "Each ground state has the lowest of a few collinear magnetic orders, which needn't be the real crystal's.", "A method without structure_from relaxed the crystal itself. Its time sums all of its runs on this crystal, with any search of magnetic orders. A method with structure_from starts from that ground state, whose runs its time leaves out, and so does one with relaxed_again_from, which then relaxes the crystal by its own method. Runs on elements and free atoms, which many crystals share, are mostly left out too. Machines differ, so like runs' times can differ severalfold. K-points are counted before symmetry."], "measured": [{"quantity": "enthalpy of formation", "value": -0.57, "conditions": "give or take 0.038, at 298 K, by direct synthesis calorimetry, taken here to be of the form with space group Fm-3m", "source": "Yin et al., 2013"}, {"quantity": "cohesive energy", "value": 4.87, "conditions": "as an enthalpy, which we made from the first enthalpy of formation above and the elements' measured enthalpies of atomisation at 298 K", "source": "for the elements, McBride et al., NASA Glenn Coefficients for Calculating Thermodynamic Properties of Individual Species, 2002; Cox et al., CODATA Key Values for Thermodynamics, 1989", "remark": "Vibrations, and the free atoms' spin–orbit coupling, usually put such a value below the cohesive energy that is calculated without them, most of all with light or with heavy elements."}], "calculated": {"learned potentials": [{"method": "MACE-MPA-0 (a learned potential that was trained on PBE), at its own relaxed structure and not DFT's", "program": "UPET 0.3.1; MACE 0.3.16; ASE 3.30", "values": {"formation energy": -0.624}, "minus_measured": {"formation energy": -0.054}, "vCPU_hours": 0.3, "longest_run": "The learned potentials MACE-MPA-0, PET-MAD, PET-OMat and PET-OMATPES, relaxation in each (2 atoms): 41 s on 4 vCPUs (AMD EPYC)", "time_is_shared_with": ["PET-OMATPES", "PET-OMat"]}, {"method": "PET-OMat (a learned potential that was trained on PBE), at its own relaxed structure and not DFT's", "program": "UPET 0.3.1; MACE 0.3.16; ASE 3.30", "values": {"formation energy": -0.624}, "minus_measured": {"formation energy": -0.054}, "vCPU_hours": 0.3, "longest_run": "The learned potentials MACE-MPA-0, PET-MAD, PET-OMat and PET-OMATPES, relaxation in each (2 atoms): 41 s on 4 vCPUs (AMD EPYC)", "time_is_shared_with": ["PET-OMATPES", "MACE-MPA-0"]}, {"method": "PET-OMATPES (a learned potential that was trained on r²SCAN), at its own relaxed structure and not DFT's", "program": "UPET 0.3.1; MACE 0.3.16; ASE 3.30", "notes": ["In our tests against r²SCAN, PET-OMATPES's formation energies were typically 0.1 eV too low for each Co (with a scatter of 0.1)."], "values": {"formation energy": -0.622}, "minus_measured": {"formation energy": -0.052}, "vCPU_hours": 0.3, "longest_run": "The learned potentials MACE-MPA-0, PET-MAD, PET-OMat and PET-OMATPES, relaxation in each (2 atoms): 41 s on 4 vCPUs (AMD EPYC)", "time_is_shared_with": ["PET-OMat", "MACE-MPA-0"]}], "the local density approximation": [{"method": "LDA", "program": "our DFT code", "notes": ["Its PAW files were made for PBE, and in tests two programs' LDA formation energies typically differed by 0.01 eV per atom, and by 0.02 in oxides."], "values": {"formation energy": -0.675}, "minus_measured": {"formation energy": -0.105}, "magnetic_order": "ferromagnetic, undecided", "vCPU_hours": 0.22, "longest_run": "Our DFT code, LDA single point (4 atoms, 9×9×9 k-mesh, spin-polarised, light settings): 44 s on 4 vCPUs (Intel Xeon)"}], "GGAs": [{"method": "AM05", "program": "VASP 6.6.1", "values": {"formation energy": -0.626}, "minus_measured": {"formation energy": -0.056}, "magnetic_order": "ferromagnetic"}, {"method": "BLYP", "program": "our DFT code", "values": {"formation energy": -0.624}, "minus_measured": {"formation energy": -0.054}, "magnetic_order": "ferromagnetic", "vCPU_hours": 0.61, "longest_run": "Our DFT code, BLYP single point (8 atoms, 2,048 k-points, spin-polarised): 83 s on 4 vCPUs (Intel Xeon)"}, {"method": "PBE", "program": "VASP 6.6.1", "values": {"formation energy": -0.621}, "minus_measured": {"formation energy": -0.051}, "magnetic_order": "ferromagnetic"}, {"method": "PBE", "program": "our DFT code", "values": {"formation energy": -0.619}, "minus_measured": {"formation energy": -0.049}, "magnetic_order": "ferromagnetic", "vCPU_hours": 0.54, "longest_run": "Our DFT code, PBE single point (8 atoms, 2,048 k-points, spin-polarised): 85 s on 4 vCPUs (Intel Xeon)"}, {"method": "PBEsol", "program": "our DFT code", "values": {"formation energy": -0.635}, "minus_measured": {"formation energy": -0.065}, "magnetic_order": "ferromagnetic", "vCPU_hours": 0.46, "longest_run": "Our DFT code, PBEsol single point (16 atoms, 216 k-points, spin-polarised, light settings): 83 s on 4 vCPUs (Intel Xeon)"}, {"method": "PBEsol", "program": "VASP 6.6.1", "values": {"formation energy": -0.636}, "minus_measured": {"formation energy": -0.066}, "magnetic_order": "ferromagnetic"}, {"method": "revPBE", "program": "our DFT code", "values": {"formation energy": -0.599}, "minus_measured": {"formation energy": -0.029}, "magnetic_order": "ferromagnetic", "vCPU_hours": 0.63, "longest_run": "Our DFT code, revPBE single point (8 atoms, 2,048 k-points, spin-polarised): 78 s on 4 vCPUs (Intel Xeon)"}, {"method": "RPBE", "program": "our DFT code", "values": {"formation energy": -0.592}, "minus_measured": {"formation energy": -0.022}, "magnetic_order": "ferromagnetic", "vCPU_hours": 0.53, "longest_run": "Our DFT code, RPBE relaxation (8 atoms, 392 k-points, spin-polarised, 6 steps): 42 s on 4 vCPUs (Intel Xeon)"}], "GGAs with dispersion forces": [{"method": "BEEF-vdW", "program": "VASP 6.6.1", "values": {"formation energy": -0.603}, "minus_measured": {"formation energy": -0.033}, "magnetic_order": "ferromagnetic"}, {"method": "optB86b-vdW", "program": "VASP 6.6.1", "values": {"formation energy": -0.63}, "minus_measured": {"formation energy": -0.06}, "magnetic_order": "ferromagnetic"}, {"method": "optB88-vdW", "program": "VASP 6.6.1", "values": {"formation energy": -0.643}, "minus_measured": {"formation energy": -0.073}, "magnetic_order": "ferromagnetic"}, {"method": "PBE+D3", "program": "our DFT code", "values": {"formation energy": -0.66}, "minus_measured": {"formation energy": -0.09}, "magnetic_order": "ferromagnetic", "vCPU_hours": 0.47, "longest_run": "Our DFT code, PBE+D3 single point (8 atoms, 2,048 k-points, spin-polarised): 57 s on 4 vCPUs (Intel Xeon)"}, {"method": "rev-vdW-DF2", "program": "VASP 6.6.1", "values": {"formation energy": -0.635}, "minus_measured": {"formation energy": -0.065}, "magnetic_order": "ferromagnetic"}, {"method": "revPBE+D3", "program": "our DFT code", "values": {"formation energy": -0.681}, "minus_measured": {"formation energy": -0.111}, "magnetic_order": "ferromagnetic", "vCPU_hours": 0.5, "longest_run": "Our DFT code, revPBE+D3 single point (8 atoms, 2,048 k-points, spin-polarised): 76 s on 4 vCPUs (Intel Xeon)"}, {"method": "rVV10", "program": "VASP 6.6.1", "values": {"formation energy": -0.63}, "minus_measured": {"formation energy": -0.06}, "magnetic_order": "ferromagnetic"}, {"method": "vdW-DF-cx", "program": "VASP 6.6.1", "values": {"formation energy": -0.629}, "minus_measured": {"formation energy": -0.059}, "magnetic_order": "ferromagnetic"}, {"method": "vdW-DF2", "program": "VASP 6.6.1", "values": {"formation energy": -0.629}, "minus_measured": {"formation energy": -0.059}, "magnetic_order": "ferromagnetic"}, {"method": "vdW-DF3-opt2", "program": "VASP 6.6.1", "values": {"formation energy": -0.639}, "minus_measured": {"formation energy": -0.069}, "magnetic_order": "ferromagnetic"}, {"method": "BEEF-vdW, with its ensemble's spread", "program": "VASP 6.6.1", "relaxed_again_from": "r²SCAN", "magnetic_order_of_its_ground_state": "antiferromagnetic", "uncertainty_of_the_calculation": {"formation energy": 0.05}, "values": {"formation energy": -0.599}, "minus_measured": {"formation energy": -0.029}}], "meta-GGAs": [{"method": "LAK", "program": "VASP 6.6.1", "values": {"formation energy": -0.514}, "minus_measured": {"formation energy": 0.056}, "magnetic_order": "antiferromagnetic", "notes_on_the_results": {"notes": ["Its formation energy is from ferromagnetic fcc Co (space group Fm-3m; LAK puts this form 66 meV per atom lower than hcp Co), ω-Ti (space group P6/mmm, ferrimagnetic in LAK, unlike the real metal; LAK puts this form 16 meV per atom lower than hcp Ti) and fcc Al (space group Fm-3m)."]}}, {"method": "MS2", "program": "VASP 6.6.1", "notes": ["In our tests on magnetic metals, MS2's runs in VASP on one structure settled in states up to 0.17 eV per atom apart."], "values": {"formation energy": -0.653}, "minus_measured": {"formation energy": -0.083}, "magnetic_order": "antiferromagnetic", "notes_on_the_results": {"notes": ["Its formation energy is from ferromagnetic fcc Co (space group Fm-3m, not its usual form), hcp Ti (space group P6_3/mmc) and fcc Al (space group Fm-3m)."]}}, {"method": "revTPSS", "program": "VASP 6.6.1", "notes": ["In our tests this functional took one or more elements, which it isn't run on, to energies that seem too low by over 0.1 eV per atom. A compound could do the same."], "values": {"formation energy": -0.629}, "minus_measured": {"formation energy": -0.059}, "magnetic_order": "ferromagnetic"}, {"method": "r²SCAN", "program": "our DFT code", "values": {"formation energy": -0.604, "cohesive energy": 5.04}, "minus_measured": {"formation energy": -0.034, "cohesive energy": 0.17}, "magnetic_order": "antiferromagnetic", "vCPU_hours": 0.44, "longest_run": "Our DFT code, r²SCAN single point (4 atoms, 9×9×9 k-mesh, spin-polarised, light settings): 48 s on 4 vCPUs (Intel Xeon)", "notes_on_the_results": {"notes": ["Its formation energy is from ferromagnetic fcc Co (space group Fm-3m, lower in r²SCAN than its usual form), ω-Ti (space group P6/mmm, lower in r²SCAN than its usual form) and fcc Al (space group Fm-3m)."]}}, {"method": "r²SCAN", "program": "VASP 6.6.1", "values": {"formation energy": -0.608, "cohesive energy": 5.02}, "minus_measured": {"formation energy": -0.038, "cohesive energy": 0.15}, "magnetic_order": "antiferromagnetic", "notes_on_the_results": {"notes": ["Its formation energy is from ferromagnetic fcc Co (space group Fm-3m, lower in r²SCAN than its usual form), ω-Ti (space group P6/mmm, lower in r²SCAN than its usual form) and fcc Al (space group Fm-3m)."]}}, {"method": "r²SCAN", "program": "ABINIT 10.8.3", "values": {"formation energy": -0.604}, "minus_measured": {"formation energy": -0.034}, "magnetic_order": "antiferromagnetic", "notes_on_the_results": {"notes": ["Its formation energy is from ferromagnetic fcc Co (space group Fm-3m, lower in r²SCAN than its usual form), ω-Ti (space group P6/mmm, lower in r²SCAN than its usual form) and fcc Al (space group Fm-3m)."]}}, {"method": "r²SCAN+D3", "program": "our DFT code", "values": {"formation energy": -0.624}, "minus_measured": {"formation energy": -0.054}, "magnetic_order": "antiferromagnetic", "vCPU_hours": 0.37, "longest_run": "Our DFT code, r²SCAN+D3 single point (8 atoms, 864 k-points, spin-polarised): 44 s on 4 vCPUs (Intel Xeon)"}, {"method": "r²SCAN+D4", "program": "our DFT code", "values": {"formation energy": -0.611}, "minus_measured": {"formation energy": -0.041}, "magnetic_order": "antiferromagnetic", "vCPU_hours": 0.37, "longest_run": "Our DFT code, r²SCAN+D4 single point (8 atoms, 864 k-points, spin-polarised): 48 s on 4 vCPUs (Intel Xeon)"}, {"method": "r²SCAN+rVV10", "program": "our DFT code", "values": {"formation energy": -0.604, "cohesive energy": 5.26}, "minus_measured": {"formation energy": -0.034, "cohesive energy": 0.39}, "magnetic_order": "antiferromagnetic", "vCPU_hours": 0.29, "longest_run": "Our DFT code, r²SCAN+rVV10 single point (8 atoms, 432 k-points, spin-polarised, light settings): 31 s on 4 vCPUs (Intel Xeon)", "notes_on_the_results": {"notes": ["Its formation energy is from ferromagnetic fcc Co (space group Fm-3m, lower in r²SCAN+rVV10 than its usual form), ω-Ti (space group P6/mmm, lower in r²SCAN+rVV10 than its usual form) and fcc Al (space group Fm-3m)."]}}], "hybrid functionals": [{"method": "B3LYP", "program": "our DFT code", "values": {}, "minus_measured": {}, "magnetic_order": "antiferromagnetic", "vCPU_hours": 5.2, "longest_run": "Our DFT code, B3LYP relaxation (8 atoms, 216 k-points, spin-polarised, 5 steps): 6.9 min on 16 vCPUs (AMD EPYC)"}, {"method": "HSE06", "program": "our DFT code", "values": {"formation energy": -0.625}, "minus_measured": {"formation energy": -0.055}, "magnetic_order": "antiferromagnetic", "vCPU_hours": 6.3, "longest_run": "Our DFT code, HSE06 relaxation (8 atoms, 216 k-points, spin-polarised, 5 steps): 15 min on 16 vCPUs (AMD EPYC)", "notes_on_the_results": {"notes": ["Its formation energy is from ferromagnetic fcc Co (space group Fm-3m; HSE06 puts this form 146 meV per atom lower than hcp Co), ω-Ti (space group P6/mmm, ferrimagnetic in the lowest state that our search found in HSE06, unlike the real metal; HSE06 puts this form 38 meV per atom lower than hcp Ti) and fcc Al (space group Fm-3m)."]}}, {"method": "HSE06+D3", "program": "our DFT code", "values": {"formation energy": -0.675}, "minus_measured": {"formation energy": -0.105}, "magnetic_order": "antiferromagnetic", "vCPU_hours": 3.0, "longest_run": "Our DFT code, HSE06+D3 relaxation (8 atoms, 216 k-points, spin-polarised, 5 steps): 5.5 min on 16 vCPUs (AMD EPYC)", "notes_on_the_results": {"notes": ["Its formation energy is from ferromagnetic fcc Co (space group Fm-3m; HSE06+D3 puts this form 180 meV per atom lower than hcp Co), ω-Ti (space group P6/mmm, ferrimagnetic in the lowest state that our search found in HSE06+D3, unlike the real metal; HSE06+D3 puts this form 37 meV per atom lower than hcp Ti) and fcc Al (space group Fm-3m)."]}}, {"method": "HSEsol", "program": "our DFT code", "values": {"formation energy": -0.644}, "minus_measured": {"formation energy": -0.074}, "magnetic_order": "antiferromagnetic", "vCPU_hours": 7.0, "longest_run": "Our DFT code, HSEsol relaxation (8 atoms, 216 k-points, spin-polarised, 4 steps): 16 min on 16 vCPUs (AMD EPYC)", "notes_on_the_results": {"notes": ["Its formation energy is from ferromagnetic fcc Co (space group Fm-3m; HSEsol puts this form 172 meV per atom lower than hcp Co), ω-Ti (space group P6/mmm, ferrimagnetic in the lowest state that our search found in HSEsol, unlike the real metal; HSEsol puts this form 27 meV per atom lower than hcp Ti) and fcc Al (space group Fm-3m)."]}}, {"method": "PBE0", "program": "our DFT code", "values": {}, "minus_measured": {}, "magnetic_order": "antiferromagnetic", "vCPU_hours": 4.5, "longest_run": "Our DFT code, PBE0 relaxation (8 atoms, 216 k-points, spin-polarised, 5 steps): 8.2 min on 16 vCPUs (AMD EPYC)"}, {"method": "r²SCAN0", "program": "our DFT code", "values": {}, "minus_measured": {}, "magnetic_order": "antiferromagnetic", "vCPU_hours": 4.6, "longest_run": "Our DFT code, r²SCAN0 relaxation (8 atoms, 216 k-points, spin-polarised, 5 steps): 6.2 min on 16 vCPUs (AMD EPYC)", "notes_on_the_results": {"notes": ["Its formation energy is from hcp Co (space group P6_3/mmc, antiferromagnetic in the lowest state that our search found in r²SCAN0, unlike the real metal), ω-Ti (space group P6/mmm; r²SCAN0 puts this form 25 meV per atom lower than hcp Ti) and fcc Al (space group Fm-3m)."]}}, {"method": "r²SCANh", "program": "our DFT code", "values": {}, "minus_measured": {}, "magnetic_order": "antiferromagnetic", "vCPU_hours": 3.7, "longest_run": "Our DFT code, r²SCANh relaxation (8 atoms, 216 k-points, spin-polarised, 6 steps): 6.4 min on 16 vCPUs (AMD EPYC)"}], "the RPA": [{"method": "RPA", "program": "VASP 6.6.1", "structure_from": "r²SCAN", "magnetic_order_of_its_ground_state": "antiferromagnetic", "qualified_as": {"formation energy": "from ferromagnetic hcp Co and hcp Ti"}, "uncertainty_of_the_calculation": {"formation energy": 0.05, "cohesive energy": 0.34}, "notes": ["In our two tests on magnetic alloys the RPA was no surer than r²SCAN: both came within 0.02 eV per atom of CoPt's measured formation enthalpy, and bound FePt about 0.1 too strongly.", "The RPA's orbitals, r²SCAN's and not PBEsol's, were chosen here partly because they matched measured energies and volumes slightly better, in tests that may have included this crystal."], "values": {"formation energy": -0.48, "cohesive energy": 4.54}, "minus_measured": {"formation energy": 0.09, "cohesive energy": -0.33}}]}, "without_a_value": [{"methods": ["PBE+U in our DFT code"], "why": "Our set-up doesn't run it: PBE+U's Hubbard U and elements' energies were fitted to oxides, and don't hold in an alloy."}, {"methods": ["SCAN in VASP"], "why": "Our set-up doesn't run it."}, {"methods": ["OFR2 in VASP"], "why": "It gave no result. The structure did not settle into a minimum."}, {"methods": ["AFQMC on cohesion, on r²SCAN in our DFT code"], "why": "Our set-up doesn't run it: As it's set up here, AFQMC walks closed shells at one k-point, so it takes only an insulator without moments, and this crystal isn't one."}, {"methods": ["diffusion Monte Carlo on cohesion, on r²SCAN in our DFT code"], "why": "Our set-up doesn't run it: As it's set up here, diffusion Monte Carlo takes only an insulator without moments, and this crystal isn't one."}]}